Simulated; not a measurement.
{"formula": "RbF", "space_group": "Fm-3m", "property": "formation and cohesive energy", "units": {"formation energy": "eV per atom", "cohesive energy": "eV per atom"}, "notes": ["A measured enthalpy of formation is usually for about 298 K, and from the elements in their standard states. It includes zero-point motion and the heat that the compound and its elements take up from 0 K, which a calculated formation energy leaves out.", "The measured volume is a single paper's, mostly at room temperature, and other papers' can differ from it by 1 or 2%.", "The starting structure is a measured one from the Crystallography Open Database, with 2 atoms in the primitive cell.", "A method without structure_from relaxed the crystal itself. Its time sums all of its runs on this crystal, with any search of magnetic orders. A method with structure_from starts from that ground state, whose runs its time leaves out, and so does one with relaxed_again_from, which then relaxes the crystal by its own method. Runs on elements and free atoms, which many crystals share, are mostly left out too. Machines differ, so like runs' times can differ severalfold. K-points are counted before symmetry."], "measured": [{"quantity": "enthalpy of formation", "value": -2.89, "conditions": "at 298 K, taken here to be of the form with space group Fm-3m", "source": "quoted by Stevanović et al., Physical Review B, 2012"}, {"quantity": "cohesive energy", "value": 3.72, "conditions": "as an enthalpy, which we made from the first enthalpy of formation above and the elements' measured enthalpies of atomisation at 298 K", "source": "for the elements, Cox et al., CODATA Key Values for Thermodynamics, 1989", "remark": "Vibrations, and the free atoms' spin–orbit coupling, usually put such a value below the cohesive energy that is calculated without them, most of all with light or with heavy elements."}], "calculated": {"learned potentials": [{"method": "MACE-MPA-0 (a learned potential that was trained on PBE), at its own relaxed structure and not DFT's", "program": "UPET 0.3.1; MACE 0.3.16; ASE 3.30", "values": {"formation energy": -2.645}, "minus_measured": {"formation energy": 0.245}, "vCPU_hours": 0.17, "longest_run": "The learned potentials MACE-MPA-0, PET-MAD, PET-OMat and PET-OMATPES, relaxation in each (11 atoms): 37 s on 4 vCPUs (AMD EPYC)", "time_is_shared_with": ["PET-MAD", "PET-OMATPES", "PET-OMat"]}, {"method": "PET-MAD (a learned potential that was trained on r²SCAN), at its own relaxed structure and not DFT's", "program": "UPET 0.3.1; MACE 0.3.16; ASE 3.30", "values": {"formation energy": -2.892}, "minus_measured": {"formation energy": -0.002}, "vCPU_hours": 0.17, "longest_run": "The learned potentials MACE-MPA-0, PET-MAD, PET-OMat and PET-OMATPES, relaxation in each (11 atoms): 37 s on 4 vCPUs (AMD EPYC)", "time_is_shared_with": ["PET-OMATPES", "PET-OMat", "MACE-MPA-0"]}, {"method": "PET-OMat (a learned potential that was trained on PBE), at its own relaxed structure and not DFT's", "program": "UPET 0.3.1; MACE 0.3.16; ASE 3.30", "values": {"formation energy": -2.656}, "minus_measured": {"formation energy": 0.234}, "vCPU_hours": 0.17, "longest_run": "The learned potentials MACE-MPA-0, PET-MAD, PET-OMat and PET-OMATPES, relaxation in each (11 atoms): 37 s on 4 vCPUs (AMD EPYC)", "time_is_shared_with": ["PET-MAD", "PET-OMATPES", "MACE-MPA-0"]}, {"method": "PET-OMATPES (a learned potential that was trained on r²SCAN), at its own relaxed structure and not DFT's", "program": "UPET 0.3.1; MACE 0.3.16; ASE 3.30", "values": {"formation energy": -2.931}, "minus_measured": {"formation energy": -0.041}, "vCPU_hours": 0.17, "longest_run": "The learned potentials MACE-MPA-0, PET-MAD, PET-OMat and PET-OMATPES, relaxation in each (11 atoms): 37 s on 4 vCPUs (AMD EPYC)", "time_is_shared_with": ["PET-MAD", "PET-OMat", "MACE-MPA-0"]}], "the local density approximation": [{"method": "LDA", "program": "our DFT code", "notes": ["Its PAW files were made for PBE, and in tests two programs' LDA formation energies typically differed by 0.01 eV per atom, and by 0.02 in oxides."], "values": {"formation energy": -2.852}, "minus_measured": {"formation energy": 0.038}, "volume_above_measured_percent": -9.1, "vCPU_hours": 0.0067, "longest_run": "Our DFT code, LDA relaxation (2 atoms, 6×6×6 k-mesh, 5 steps): 2 s on 4 vCPUs (Intel Xeon)"}], "GGAs": [{"method": "BLYP", "program": "our DFT code", "values": {"formation energy": -2.752}, "minus_measured": {"formation energy": 0.138}, "volume_above_measured_percent": 9.0, "vCPU_hours": 0.0067, "longest_run": "Our DFT code, BLYP relaxation (2 atoms, 6×6×6 k-mesh, 5 steps): 2 s on 4 vCPUs (Intel Xeon)"}, {"method": "PBE", "program": "VASP 6.6.1", "values": {"formation energy": -2.65}, "minus_measured": {"formation energy": 0.24}, "volume_above_measured_percent": 5.7}, {"method": "PBE", "program": "our DFT code", "values": {"formation energy": -2.649}, "minus_measured": {"formation energy": 0.241}, "volume_above_measured_percent": 5.6, "vCPU_hours": 0.0078, "longest_run": "Our DFT code, PBE relaxation (2 atoms, 6×6×6 k-mesh, 5 steps): 3 s on 4 vCPUs (Intel Xeon)"}, {"method": "PBEsol", "program": "our DFT code", "values": {"formation energy": -2.66}, "minus_measured": {"formation energy": 0.23}, "volume_above_measured_percent": -1.6, "vCPU_hours": 0.0056, "longest_run": "Our DFT code, PBEsol single point (2 atoms, 6×6×6 k-mesh, spin-polarised): 1 s on 4 vCPUs (Intel Xeon)"}, {"method": "PBEsol", "program": "VASP 6.6.1", "values": {"formation energy": -2.661}, "minus_measured": {"formation energy": 0.229}, "volume_above_measured_percent": -1.5}, {"method": "revPBE", "program": "our DFT code", "values": {"formation energy": -2.562}, "minus_measured": {"formation energy": 0.328}, "volume_above_measured_percent": 13.9, "vCPU_hours": 0.0067, "longest_run": "Our DFT code, revPBE relaxation (2 atoms, 6×6×6 k-mesh, 4 steps): 2 s on 4 vCPUs (Intel Xeon)"}, {"method": "RPBE", "program": "our DFT code", "values": {"formation energy": -2.57}, "minus_measured": {"formation energy": 0.32}, "volume_above_measured_percent": 15.8, "vCPU_hours": 0.0067, "longest_run": "Our DFT code, RPBE relaxation (2 atoms, 6×6×6 k-mesh, 5 steps): 2 s on 4 vCPUs (Intel Xeon)"}], "GGAs with dispersion forces": [{"method": "BEEF-vdW", "program": "VASP 6.6.1", "values": {"formation energy": -2.807}, "minus_measured": {"formation energy": 0.083}, "volume_above_measured_percent": 10.5}, {"method": "optB86b-vdW", "program": "VASP 6.6.1", "values": {"formation energy": -2.818}, "minus_measured": {"formation energy": 0.072}, "volume_above_measured_percent": -0.3}, {"method": "optB88-vdW", "program": "VASP 6.6.1", "values": {"formation energy": -2.888}, "minus_measured": {"formation energy": 0.002}, "volume_above_measured_percent": -0.3}, {"method": "PBE+D3", "program": "our DFT code", "values": {"formation energy": -2.74}, "minus_measured": {"formation energy": 0.15}, "volume_above_measured_percent": 1.7, "vCPU_hours": 0.0078, "longest_run": "Our DFT code, PBE+D3 relaxation (2 atoms, 6×6×6 k-mesh, 4 steps): 2 s on 4 vCPUs (Intel Xeon)"}, {"method": "rev-vdW-DF2", "program": "VASP 6.6.1", "values": {"formation energy": -2.79}, "minus_measured": {"formation energy": 0.1}, "volume_above_measured_percent": 0.3}, {"method": "revPBE+D3", "program": "our DFT code", "values": {"formation energy": -2.716}, "minus_measured": {"formation energy": 0.174}, "volume_above_measured_percent": 6.0, "vCPU_hours": 0.0078, "longest_run": "Our DFT code, revPBE+D3 relaxation (2 atoms, 6×6×6 k-mesh, 5 steps): 2 s on 4 vCPUs (Intel Xeon)"}, {"method": "rVV10", "program": "VASP 6.6.1", "values": {"formation energy": -2.817}, "minus_measured": {"formation energy": 0.073}, "volume_above_measured_percent": -0.4}, {"method": "vdW-DF-cx", "program": "VASP 6.6.1", "values": {"formation energy": -2.756}, "minus_measured": {"formation energy": 0.134}, "volume_above_measured_percent": 0.8}, {"method": "vdW-DF2", "program": "VASP 6.6.1", "values": {"formation energy": -2.948}, "minus_measured": {"formation energy": -0.058}, "volume_above_measured_percent": 5.0}, {"method": "vdW-DF3-opt2", "program": "VASP 6.6.1", "values": {"formation energy": -2.814}, "minus_measured": {"formation energy": 0.076}, "volume_above_measured_percent": -1.4}, {"method": "BEEF-vdW, with its ensemble's spread", "program": "VASP 6.6.1", "relaxed_again_from": "r²SCAN", "uncertainty_of_the_calculation": {"formation energy": 0.22}, "values": {"formation energy": -2.807}, "minus_measured": {"formation energy": 0.083}}], "meta-GGAs": [{"method": "LAK", "program": "VASP 6.6.1", "values": {"formation energy": -2.968}, "minus_measured": {"formation energy": -0.078}, "volume_above_measured_percent": -2.3}, {"method": "MS2", "program": "VASP 6.6.1", "values": {"formation energy": -2.634}, "minus_measured": {"formation energy": 0.256}, "volume_above_measured_percent": -0.7}, {"method": "revTPSS", "program": "VASP 6.6.1", "notes": ["In our tests this functional took one or more elements, which it isn't run on, to energies that seem too low by over 0.1 eV per atom. A compound could do the same."], "values": {"formation energy": -2.614}, "minus_measured": {"formation energy": 0.276}, "volume_above_measured_percent": 3.5}, {"method": "r²SCAN", "program": "our DFT code", "values": {"formation energy": -2.87, "cohesive energy": 3.68}, "minus_measured": {"formation energy": 0.02, "cohesive energy": -0.04}, "volume_above_measured_percent": -0.2, "vCPU_hours": 0.0078, "longest_run": "Our DFT code, r²SCAN single point (2 atoms, 6×6×6 k-mesh, spin-polarised): 2 s on 4 vCPUs (Intel Xeon)"}, {"method": "r²SCAN", "program": "VASP 6.6.1", "values": {"formation energy": -2.878, "cohesive energy": 3.67}, "minus_measured": {"formation energy": 0.012, "cohesive energy": -0.05}, "volume_above_measured_percent": 0.0}, {"method": "r²SCAN", "program": "ABINIT 10.8.3", "notes": ["With this program's PAW files, the formation energies of some oxides, nitrides and fluorides lay 0.04 to 0.07 eV per atom from another program's in tests."], "values": {"formation energy": -2.859}, "minus_measured": {"formation energy": 0.031}, "volume_above_measured_percent": 1.1}, {"method": "r²SCAN+D3", "program": "our DFT code", "values": {"formation energy": -2.919}, "minus_measured": {"formation energy": -0.029}, "volume_above_measured_percent": -1.9, "vCPU_hours": 0.01, "longest_run": "Our DFT code, r²SCAN+D3 single point (2 atoms, 6×6×6 k-mesh, spin-polarised): 2 s on 4 vCPUs (Intel Xeon)"}, {"method": "r²SCAN+D4", "program": "our DFT code", "values": {"formation energy": -2.887}, "minus_measured": {"formation energy": 0.003}, "volume_above_measured_percent": -0.9, "vCPU_hours": 0.0078, "longest_run": "Our DFT code, r²SCAN+D4 single point (2 atoms, 6×6×6 k-mesh, spin-polarised): 2 s on 4 vCPUs (Intel Xeon)"}, {"method": "r²SCAN+rVV10", "program": "our DFT code", "values": {"formation energy": -2.916, "cohesive energy": 3.78}, "minus_measured": {"formation energy": -0.026, "cohesive energy": 0.06}, "volume_above_measured_percent": -2.7, "vCPU_hours": 0.014, "longest_run": "Our DFT code, r²SCAN+rVV10 relaxation (2 atoms, 6×6×6 k-mesh, 4 steps): 5 s on 4 vCPUs (Intel Xeon)"}], "hybrid functionals": [{"method": "B3LYP", "program": "our DFT code", "values": {"formation energy": -2.861}, "minus_measured": {"formation energy": 0.029}, "volume_above_measured_percent": 5.2, "vCPU_hours": 0.054, "longest_run": "Our DFT code, B3LYP relaxation (2 atoms, 4×4×4 k-mesh, 4 steps): 5 s on 16 vCPUs (Intel Xeon)"}, {"method": "HSE06", "program": "our DFT code", "values": {"formation energy": -2.727}, "minus_measured": {"formation energy": 0.163}, "volume_above_measured_percent": 2.7, "vCPU_hours": 0.063, "longest_run": "Our DFT code, HSE06 single point with band energies (2 atoms, 5×5×5 k-mesh, bands at 1 k-point): 7 s on 16 vCPUs (Intel Xeon)"}, {"method": "HSE06", "program": "VASP 6.6.1", "values": {"formation energy": -2.726}, "minus_measured": {"formation energy": 0.164}, "volume_above_measured_percent": 2.8}, {"method": "HSE06+D3", "program": "our DFT code", "values": {"formation energy": -2.867}, "minus_measured": {"formation energy": 0.023}, "volume_above_measured_percent": -3.4, "vCPU_hours": 0.051, "longest_run": "Our DFT code, r²SCAN+rVV10 relaxation (2 atoms, 6×6×6 k-mesh, 4 steps): 5 s on 4 vCPUs (Intel Xeon)"}, {"method": "HSEsol", "program": "our DFT code", "values": {"formation energy": -2.751}, "minus_measured": {"formation energy": 0.139}, "volume_above_measured_percent": -2.8, "vCPU_hours": 0.041, "longest_run": "Our DFT code, HSEsol relaxation (2 atoms, 4×4×4 k-mesh, 4 steps): 4 s on 16 vCPUs (Intel Xeon)"}, {"method": "PBE0", "program": "our DFT code", "values": {"formation energy": -2.745}, "minus_measured": {"formation energy": 0.145}, "volume_above_measured_percent": 2.5, "vCPU_hours": 0.086, "longest_run": "Our DFT code, PBE0 relaxation (2 atoms, 4×4×4 k-mesh, 4 steps): 11 s on 16 vCPUs (Intel Xeon)"}, {"method": "r²SCAN0", "program": "our DFT code", "values": {"formation energy": -2.905}, "minus_measured": {"formation energy": -0.015}, "volume_above_measured_percent": -1.5, "vCPU_hours": 0.046, "longest_run": "Our DFT code, r²SCAN0 relaxation (2 atoms, 4×4×4 k-mesh, 4 steps): 6 s on 16 vCPUs (Intel Xeon)"}, {"method": "r²SCANh", "program": "our DFT code", "values": {"formation energy": -2.885}, "minus_measured": {"formation energy": 0.005}, "volume_above_measured_percent": -0.9, "vCPU_hours": 0.041, "longest_run": "Our DFT code, r²SCANh relaxation (2 atoms, 4×4×4 k-mesh, 3 steps): 4 s on 16 vCPUs (Intel Xeon)"}], "the RPA": [{"method": "RPA", "program": "VASP 6.6.1", "structure_from": "r²SCAN", "uncertainty_of_the_calculation": {"formation energy": 0.03}, "notes": ["The RPA's orbitals, r²SCAN's and not PBEsol's, were chosen here partly because they matched measured energies and volumes slightly better, in tests that may have included this crystal."], "values": {"formation energy": -2.87}, "minus_measured": {"formation energy": 0.02}}], "quantum Monte Carlo and coupled clusters": [{"method": "AFQMC", "program": "Our DFT code; VASP 6.6.1", "structure_from": "r²SCAN", "uncertainty_of_the_calculation": {"cohesive energy": 0.06}, "notes": ["Our DFT code calculated the energy by auxiliary-field quantum Monte Carlo (AFQMC) for the structure that r²SCAN relaxed, in a supercell of 8 atoms at one k-point, with a basis made from PBEsol's orbitals. VASP carried it to the infinite crystal by the random-phase approximation (RPA) on Hartree–Fock orbitals."], "values": {"cohesive energy": 3.76}, "minus_measured": {"cohesive energy": 0.04}}, {"method": "diffusion Monte Carlo", "program": "QMCPACK 4.4.0; Quantum ESPRESSO 7.5", "structure_from": "r²SCAN", "uncertainty_of_the_calculation": {"cohesive energy": 0.08}, "values": {"cohesive energy": 3.7}, "minus_measured": {"cohesive energy": -0.02}}]}, "without_a_value": [{"methods": ["AM05 in VASP"], "why": "It ran, and gave no value of this that we count. Its report says: Elemental F couldn't be calculated in AM05, so there is no formation energy."}, {"methods": ["SCAN in VASP"], "why": "Our set-up doesn't run it."}, {"methods": ["r²SCAN-L in VASP"], "why": "Our set-up doesn't run it."}, {"methods": ["OFR2 in VASP"], "why": "Our set-up doesn't run it."}]}